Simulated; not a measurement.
{"formula": "MnB2", "space_group": "P6/mmm", "property": "cell", "units": {"volume": "Å³ per atom", "a": "Å", "c": "Å"}, "notes": ["The measured volume is a single paper's, mostly at room temperature, and other papers' can differ from it by 1 or 2%.", "A calculated cell leaves out zero-point and thermal expansion, unless its method names them.", "The starting structure is a measured one from the Crystallography Open Database, with 3 atoms in the primitive cell.", "Each ground state has the lowest of a few collinear magnetic orders, which needn't be the real crystal's.", "A method without structure_from relaxed the crystal itself. Its time sums all of its runs on this crystal, with any search of magnetic orders. A method with structure_from starts from that ground state, whose runs its time leaves out, and so does one with relaxed_again_from, which then relaxes the crystal by its own method. Runs on elements and free atoms, which many crystals share, are mostly left out too. Machines differ, so like runs' times can differ severalfold. K-points are counted before symmetry."], "measured": [{"quantity": "volume", "value": 7.93, "conditions": "at an unlisted temperature", "source": "Acta Chemica Scandinavica, 1960; COD 9015638"}, {"quantity": "a", "value": 3.007, "conditions": "at an unlisted temperature", "source": "Acta Chemica Scandinavica, 1960; COD 9015638"}, {"quantity": "c", "value": 3.037, "conditions": "at an unlisted temperature", "source": "Acta Chemica Scandinavica, 1960; COD 9015638"}], "calculated": {"learned potentials": [{"method": "MACE-MPA-0 (a learned potential that was trained on PBE), at its own relaxed structure and not DFT's", "program": "UPET 0.3.1; MACE 0.3.16; ASE 3.30", "calculation": "a look by learned potentials", "values": {"volume": 7.14}, "minus_measured": {"volume": -0.79}, "vCPU_hours": 0.45, "longest_run": "The learned potentials MACE-MPA-0, PET-MAD, PET-OMat and PET-OMATPES, relaxation in each (20 atoms): 47 s on 4 vCPUs (AMD EPYC)", "time_is_shared_with": ["PET-OMATPES", "PET-OMat"]}, {"method": "PET-OMat (a learned potential that was trained on PBE), at its own relaxed structure and not DFT's", "program": "UPET 0.3.1; MACE 0.3.16; ASE 3.30", "calculation": "a look by learned potentials", "values": {"volume": 7.54}, "minus_measured": {"volume": -0.39}, "vCPU_hours": 0.45, "longest_run": "The learned potentials MACE-MPA-0, PET-MAD, PET-OMat and PET-OMATPES, relaxation in each (20 atoms): 47 s on 4 vCPUs (AMD EPYC)", "time_is_shared_with": ["PET-OMATPES", "MACE-MPA-0"]}, {"method": "PET-OMATPES (a learned potential that was trained on r²SCAN), at its own relaxed structure and not DFT's", "program": "UPET 0.3.1; MACE 0.3.16; ASE 3.30", "calculation": "a look by learned potentials", "values": {"volume": 8.05}, "minus_measured": {"volume": 0.12}, "vCPU_hours": 0.45, "longest_run": "The learned potentials MACE-MPA-0, PET-MAD, PET-OMat and PET-OMATPES, relaxation in each (20 atoms): 47 s on 4 vCPUs (AMD EPYC)", "time_is_shared_with": ["PET-OMat", "MACE-MPA-0"]}], "the local density approximation": [{"method": "LDA", "program": "our DFT code", "values": {"volume": 7.17, "a": 2.959, "c": 2.839}, "minus_measured": {"volume": -0.76, "a": -0.048, "c": -0.198}, "volume_above_measured_percent": -9.5, "magnetic_order": "antiferromagnetic", "vCPU_hours": 0.18, "longest_run": "Our DFT code, LDA relaxation (3 atoms, 13×13×13 k-mesh, spin-polarised, 5 steps): 18 s on 4 vCPUs (Intel Xeon)"}], "GGAs": [{"method": "AM05", "program": "VASP 6.6.1", "values": {"volume": 7.37, "a": 2.985, "c": 2.864}, "minus_measured": {"volume": -0.56, "a": -0.022, "c": -0.173}, "volume_above_measured_percent": -7.1, "magnetic_order": "antiferromagnetic"}, {"method": "BLYP", "program": "our DFT code", "values": {"volume": 7.99, "a": 3.002, "c": 3.07}, "minus_measured": {"volume": 0.06, "a": -0.005, "c": 0.033}, "volume_above_measured_percent": 0.8, "magnetic_order": "antiferromagnetic", "vCPU_hours": 0.4, "longest_run": "Our DFT code, BLYP relaxation (6 atoms, 882 k-points, spin-polarised, 5 steps): 30 s on 4 vCPUs (Intel Xeon)"}, {"method": "PBE", "program": "VASP 6.6.1", "values": {"volume": 7.66, "a": 2.998, "c": 2.95}, "minus_measured": {"volume": -0.27, "a": -0.009, "c": -0.087}, "volume_above_measured_percent": -3.4, "magnetic_order": "antiferromagnetic"}, {"method": "PBE", "program": "our DFT code", "values": {"volume": 7.65, "a": 2.998, "c": 2.947}, "minus_measured": {"volume": -0.28, "a": -0.009, "c": -0.09}, "volume_above_measured_percent": -3.5, "magnetic_order": "antiferromagnetic", "vCPU_hours": 0.28, "longest_run": "Our DFT code, PBE relaxation (6 atoms, 1,029 k-points, spin-polarised, 8 steps): 26 s on 16 vCPUs (AMD EPYC)"}, {"method": "PBEsol", "program": "our DFT code", "values": {"volume": 7.41, "a": 2.985, "c": 2.88}, "minus_measured": {"volume": -0.52, "a": -0.022, "c": -0.157}, "volume_above_measured_percent": -6.5, "magnetic_order": "antiferromagnetic", "vCPU_hours": 0.26, "longest_run": "Our DFT code, PBEsol single point with band energies (6 atoms, 2,601 k-points, bands at 372 k-points, spin-polarised): 26 s on 4 vCPUs (Intel Xeon)"}, {"method": "PBEsol", "program": "VASP 6.6.1", "values": {"volume": 7.42, "a": 2.985, "c": 2.883}, "minus_measured": {"volume": -0.51, "a": -0.022, "c": -0.154}, "volume_above_measured_percent": -6.5, "magnetic_order": "antiferromagnetic"}, {"method": "revPBE", "program": "our DFT code", "values": {"volume": 7.8, "a": 3.013, "c": 2.976}, "minus_measured": {"volume": -0.13, "a": 0.006, "c": -0.061}, "volume_above_measured_percent": -1.6, "magnetic_order": "antiferromagnetic", "vCPU_hours": 0.27, "longest_run": "Our DFT code, revPBE relaxation (6 atoms, 800 k-points, spin-polarised, 7 steps): 25 s on 4 vCPUs (AMD EPYC)"}, {"method": "RPBE", "program": "our DFT code", "values": {"volume": 7.86, "a": 3.018, "c": 2.988}, "minus_measured": {"volume": -0.07, "a": 0.011, "c": -0.049}, "volume_above_measured_percent": -0.9, "magnetic_order": "antiferromagnetic", "vCPU_hours": 0.34, "longest_run": "Our DFT code, RPBE relaxation (6 atoms, 1,008 k-points, spin-polarised, 5 steps): 32 s on 4 vCPUs (Intel Xeon)"}], "GGAs with dispersion forces": [{"method": "BEEF-vdW", "program": "VASP 6.6.1", "values": {"volume": 7.74, "a": 2.999, "c": 2.979}, "minus_measured": {"volume": -0.19, "a": -0.008, "c": -0.058}, "volume_above_measured_percent": -2.4, "magnetic_order": "antiferromagnetic"}, {"method": "optB86b-vdW", "program": "VASP 6.6.1", "values": {"volume": 7.61, "a": 2.993, "c": 2.943}, "minus_measured": {"volume": -0.32, "a": -0.014, "c": -0.094}, "volume_above_measured_percent": -4.0, "magnetic_order": "antiferromagnetic"}, {"method": "optB88-vdW", "program": "VASP 6.6.1", "values": {"volume": 7.73, "a": 2.991, "c": 2.993}, "minus_measured": {"volume": -0.2, "a": -0.016, "c": -0.044}, "volume_above_measured_percent": -2.5, "magnetic_order": "antiferromagnetic"}, {"method": "PBE+D3", "program": "our DFT code", "values": {"volume": 7.44, "a": 2.979, "c": 2.905}, "minus_measured": {"volume": -0.49, "a": -0.028, "c": -0.132}, "volume_above_measured_percent": -6.1, "magnetic_order": "antiferromagnetic", "vCPU_hours": 0.24, "longest_run": "Our DFT code, PBE+D3 relaxation (6 atoms, 1,215 k-points, spin-polarised, 7 steps): 19 s on 16 vCPUs (AMD EPYC)"}, {"method": "rev-vdW-DF2", "program": "VASP 6.6.1", "values": {"volume": 7.59, "a": 2.99, "c": 2.942}, "minus_measured": {"volume": -0.34, "a": -0.017, "c": -0.095}, "volume_above_measured_percent": -4.2, "magnetic_order": "antiferromagnetic"}, {"method": "revPBE+D3", "program": "our DFT code", "values": {"volume": 7.38, "a": 2.974, "c": 2.889}, "minus_measured": {"volume": -0.55, "a": -0.033, "c": -0.148}, "volume_above_measured_percent": -6.9, "magnetic_order": "antiferromagnetic", "vCPU_hours": 0.33, "longest_run": "Our DFT code, revPBE+D3 single point with band energies (6 atoms, 2,601 k-points, bands at 372 k-points, spin-polarised): 30 s on 4 vCPUs (Intel Xeon)"}, {"method": "rVV10", "program": "VASP 6.6.1", "values": {"volume": 7.67, "a": 2.995, "c": 2.964}, "minus_measured": {"volume": -0.26, "a": -0.012, "c": -0.073}, "volume_above_measured_percent": -3.2, "magnetic_order": "antiferromagnetic"}, {"method": "vdW-DF-cx", "program": "VASP 6.6.1", "values": {"volume": 7.55, "a": 2.995, "c": 2.916}, "minus_measured": {"volume": -0.38, "a": -0.012, "c": -0.121}, "volume_above_measured_percent": -4.7, "magnetic_order": "antiferromagnetic"}, {"method": "vdW-DF2", "program": "VASP 6.6.1", "values": {"volume": 8.04, "a": 3.001, "c": 3.09}, "minus_measured": {"volume": 0.11, "a": -0.006, "c": 0.053}, "volume_above_measured_percent": 1.4, "magnetic_order": "antiferromagnetic"}, {"method": "vdW-DF3-opt2", "program": "VASP 6.6.1", "values": {"volume": 7.56, "a": 2.987, "c": 2.935}, "minus_measured": {"volume": -0.37, "a": -0.02, "c": -0.102}, "volume_above_measured_percent": -4.7, "magnetic_order": "antiferromagnetic"}], "meta-GGAs": [{"method": "LAK", "program": "VASP 6.6.1", "values": {"volume": 8.22, "a": 3.023, "c": 3.117}, "minus_measured": {"volume": 0.29, "a": 0.016, "c": 0.08}, "volume_above_measured_percent": 3.7, "magnetic_order": "antiferromagnetic"}, {"method": "MS2", "program": "VASP 6.6.1", "notes": ["In our tests on magnetic metals, MS2's runs in VASP on one structure settled in states up to 0.17 eV per atom apart."], "values": {"volume": 7.7, "a": 2.978, "c": 3.01}, "minus_measured": {"volume": -0.23, "a": -0.029, "c": -0.027}, "volume_above_measured_percent": -2.8, "magnetic_order": "antiferromagnetic"}, {"method": "r²SCAN", "program": "our DFT code", "values": {"volume": 7.87, "a": 3.005, "c": 3.021}, "minus_measured": {"volume": -0.06, "a": -0.002, "c": -0.016}, "volume_above_measured_percent": -0.7, "magnetic_order": "antiferromagnetic", "vCPU_hours": 0.72, "longest_run": "Our DFT code, r²SCAN relaxation (6 atoms, 882 k-points, spin-polarised, 6 steps): 53 s on 4 vCPUs (Intel Xeon)"}, {"method": "r²SCAN", "program": "VASP 6.6.1", "values": {"volume": 7.89, "a": 3.006, "c": 3.025}, "minus_measured": {"volume": -0.04, "a": -0.001, "c": -0.012}, "volume_above_measured_percent": -0.5, "magnetic_order": "antiferromagnetic"}, {"method": "r²SCAN", "program": "ABINIT 10.8.3", "values": {"volume": 7.91, "a": 3.008, "c": 3.027}, "minus_measured": {"volume": -0.02, "a": 0.001, "c": -0.01}, "volume_above_measured_percent": -0.3, "magnetic_order": "antiferromagnetic"}, {"method": "r²SCAN+D3", "program": "our DFT code", "values": {"volume": 7.76, "a": 2.995, "c": 2.998}, "minus_measured": {"volume": -0.17, "a": -0.012, "c": -0.039}, "volume_above_measured_percent": -2.1, "magnetic_order": "antiferromagnetic", "vCPU_hours": 0.84, "longest_run": "Our DFT code, r²SCAN+D3 relaxation (3 atoms, 1,911 k-points, spin-polarised, 16 steps): 1.7 min on 4 vCPUs (Intel Xeon)"}, {"method": "r²SCAN+D4", "program": "our DFT code", "values": {"volume": 7.77, "a": 2.996, "c": 2.998}, "minus_measured": {"volume": -0.16, "a": -0.011, "c": -0.039}, "volume_above_measured_percent": -2.0, "magnetic_order": "antiferromagnetic", "vCPU_hours": 0.81, "longest_run": "Our DFT code, r²SCAN+D4 relaxation (3 atoms, 1,911 k-points, spin-polarised, 14 steps): 87 s on 4 vCPUs (Intel Xeon)"}, {"method": "r²SCAN+rVV10", "program": "our DFT code", "values": {"volume": 7.82, "a": 3.002, "c": 3.008}, "minus_measured": {"volume": -0.11, "a": -0.005, "c": -0.029}, "volume_above_measured_percent": -1.3, "magnetic_order": "antiferromagnetic", "vCPU_hours": 0.69, "longest_run": "Our DFT code, r²SCAN+rVV10 relaxation (3 atoms, 1,911 k-points, spin-polarised, 12 steps): 95 s on 4 vCPUs (Intel Xeon)"}, {"method": "SCAN", "program": "VASP 6.6.1", "values": {"volume": 7.82, "a": 3, "c": 3.009}, "minus_measured": {"volume": -0.11, "a": -0.007, "c": -0.028}, "volume_above_measured_percent": -1.4, "magnetic_order": "antiferromagnetic"}], "hybrid functionals": [{"method": "B3LYP", "program": "our DFT code", "values": {"volume": 8.43, "a": 3.027, "c": 3.185}, "minus_measured": {"volume": 0.5, "a": 0.02, "c": 0.148}, "volume_above_measured_percent": 6.3, "magnetic_order": "antiferromagnetic", "vCPU_hours": 4.4, "longest_run": "Our DFT code, B3LYP relaxation (6 atoms, 605 k-points, spin-polarised, 7 steps): 6.0 min on 16 vCPUs (Intel Xeon)"}, {"method": "HSE06", "program": "our DFT code", "values": {"volume": 8.28, "a": 3.03, "c": 3.126}, "minus_measured": {"volume": 0.35, "a": 0.023, "c": 0.089}, "volume_above_measured_percent": 4.5, "magnetic_order": "antiferromagnetic", "vCPU_hours": 5.1, "longest_run": "Our DFT code, HSE06 relaxation (3 atoms, 1,210 k-points, spin-polarised, 9 steps): 7.4 min on 16 vCPUs (AMD EPYC)"}, {"method": "HSE06+D3", "program": "our DFT code", "values": {"volume": 7.99, "a": 3.003, "c": 3.067}, "minus_measured": {"volume": 0.06, "a": -0.004, "c": 0.03}, "volume_above_measured_percent": 0.7, "magnetic_order": "antiferromagnetic", "vCPU_hours": 6.2, "longest_run": "Our DFT code, HSE06+D3 relaxation (3 atoms, 1,210 k-points, spin-polarised, 11 steps): 12 min on 16 vCPUs (AMD EPYC)"}, {"method": "HSEsol", "program": "our DFT code", "values": {"volume": 8.03, "a": 3.012, "c": 3.066}, "minus_measured": {"volume": 0.1, "a": 0.005, "c": 0.029}, "volume_above_measured_percent": 1.3, "magnetic_order": "antiferromagnetic", "vCPU_hours": 5.9, "longest_run": "Our DFT code, HSEsol relaxation (3 atoms, 1,210 k-points, spin-polarised, 8 steps): 8.2 min on 16 vCPUs (AMD EPYC)"}, {"method": "PBE0", "program": "our DFT code", "values": {"volume": 8.26, "a": 3.029, "c": 3.12}, "minus_measured": {"volume": 0.33, "a": 0.022, "c": 0.083}, "volume_above_measured_percent": 4.2, "magnetic_order": "antiferromagnetic", "vCPU_hours": 3.9, "longest_run": "Our DFT code, PBE0 relaxation (3 atoms, 1,210 k-points, spin-polarised, 8 steps): 4.8 min on 16 vCPUs (AMD EPYC)"}, {"method": "r²SCAN0", "program": "our DFT code", "values": {"volume": 8.46, "a": 3.04, "c": 3.172}, "minus_measured": {"volume": 0.53, "a": 0.033, "c": 0.135}, "volume_above_measured_percent": 6.7, "magnetic_order": "antiferromagnetic", "vCPU_hours": 5.3, "longest_run": "Our DFT code, r²SCAN0 relaxation (3 atoms, 1,210 k-points, spin-polarised, 9 steps): 7.1 min on 16 vCPUs (AMD EPYC)"}, {"method": "r²SCANh", "program": "our DFT code", "values": {"volume": 8.15, "a": 3.02, "c": 3.095}, "minus_measured": {"volume": 0.22, "a": 0.013, "c": 0.058}, "volume_above_measured_percent": 2.8, "magnetic_order": "antiferromagnetic", "vCPU_hours": 5.0, "longest_run": "Our DFT code, r²SCANh relaxation (6 atoms, 605 k-points, spin-polarised, 5 steps): 7.5 min on 16 vCPUs (Intel Xeon)"}]}, "without_a_value": [{"methods": ["PBE+U in our DFT code"], "why": "Our set-up doesn't run it: PBE+U's Hubbard U and elements' energies were fitted to oxides, and don't hold in an alloy."}, {"methods": ["revTPSS in VASP"], "why": "It gave no result. The electrons settled in another state when the bands were calculated."}, {"methods": ["r²SCAN-L in VASP"], "why": "Our set-up doesn't run it."}, {"methods": ["OFR2 in VASP"], "why": "Our set-up doesn't run it."}]}